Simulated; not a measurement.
{"formula": "Tl2Te", "space_group": "C2/c", "property": "cell", "units": {"volume": "Å³ per atom", "a": "Å", "b": "Å", "c": "Å", "β": "degrees"}, "notes": ["The measured volume is a single paper's, mostly at room temperature, and other papers' can differ from it by 1 or 2%.", "A calculated cell leaves out zero-point and thermal expansion, unless its method names them.", "The starting structure is a measured one from the Crystallography Open Database, with 66 atoms in the primitive cell.", "The measured cell has been carried to the calculated one's setting, which needn't be its paper's.", "A method without structure_from relaxed the crystal itself. Its time sums all of its runs on this crystal, with any search of magnetic orders. A method with structure_from starts from that ground state, whose runs its time leaves out, and so does one with relaxed_again_from, which then relaxes the crystal by its own method. Runs on elements and free atoms, which many crystals share, are mostly left out too. Machines differ, so like runs' times can differ severalfold. K-points are counted before symmetry."], "caution": "Some of these results are doubtful; see the notes after them.", "measured": [{"quantity": "volume", "value": 32.68, "conditions": "at 293 K", "source": "Černý et al., Acta Crystallographica C, 2002; COD 2012689"}, {"quantity": "a", "value": 15.662, "conditions": "at 293 K", "source": "Černý et al., Acta Crystallographica C, 2002; COD 2012689"}, {"quantity": "b", "value": 8.987, "conditions": "at 293 K", "source": "Černý et al., Acta Crystallographica C, 2002; COD 2012689"}, {"quantity": "c", "value": 31.196, "conditions": "at 293 K", "source": "Černý et al., Acta Crystallographica C, 2002; COD 2012689"}, {"quantity": "β", "value": 100.76, "conditions": "at 293 K", "source": "Černý et al., Acta Crystallographica C, 2002; COD 2012689"}], "calculated": {"learned potentials": [{"method": "MACE-MPA-0 (a learned potential that was trained on PBE), at its own relaxed structure and not DFT's", "program": "UPET 0.3.1; MACE 0.3.16; ASE 3.30", "calculation": "a look by learned potentials", "values": {"volume": 36.5}, "minus_measured": {"volume": 3.82}, "vCPU_hours": 0.74, "longest_run": "The learned potentials MACE-MPA-0, PET-MAD, PET-OMat and PET-OMATPES, relaxation in each (66 atoms): 1.8 min on 4 vCPUs (Intel Xeon)", "time_is_shared_with": ["PET-MAD", "PET-OMATPES", "PET-OMat"]}, {"method": "PET-MAD (a learned potential that was trained on r²SCAN), at its own relaxed structure and not DFT's", "program": "UPET 0.3.1; MACE 0.3.16; ASE 3.30", "calculation": "a look by learned potentials", "values": {"volume": 34.98}, "minus_measured": {"volume": 2.3}, "vCPU_hours": 0.74, "longest_run": "The learned potentials MACE-MPA-0, PET-MAD, PET-OMat and PET-OMATPES, relaxation in each (66 atoms): 1.8 min on 4 vCPUs (Intel Xeon)", "time_is_shared_with": ["PET-OMATPES", "PET-OMat", "MACE-MPA-0"]}, {"method": "PET-OMat (a learned potential that was trained on PBE), at its own relaxed structure and not DFT's", "program": "UPET 0.3.1; MACE 0.3.16; ASE 3.30", "calculation": "a look by learned potentials", "values": {"volume": 36.34}, "minus_measured": {"volume": 3.66}, "vCPU_hours": 0.74, "longest_run": "The learned potentials MACE-MPA-0, PET-MAD, PET-OMat and PET-OMATPES, relaxation in each (66 atoms): 1.8 min on 4 vCPUs (Intel Xeon)", "time_is_shared_with": ["PET-MAD", "PET-OMATPES", "MACE-MPA-0"]}, {"method": "PET-OMATPES (a learned potential that was trained on r²SCAN), at its own relaxed structure and not DFT's", "program": "UPET 0.3.1; MACE 0.3.16; ASE 3.30", "calculation": "a look by learned potentials", "values": {"volume": 34.73}, "minus_measured": {"volume": 2.05}, "vCPU_hours": 0.74, "longest_run": "The learned potentials MACE-MPA-0, PET-MAD, PET-OMat and PET-OMATPES, relaxation in each (66 atoms): 1.8 min on 4 vCPUs (Intel Xeon)", "time_is_shared_with": ["PET-MAD", "PET-OMat", "MACE-MPA-0"]}], "the local density approximation": [{"method": "LDA", "program": "our DFT code", "values": {"volume": 30.38, "a": 15.353, "b": 8.748, "c": 30.381, "β": 100.64}, "minus_measured": {"volume": -2.3, "a": -0.309, "b": -0.239, "c": -0.815, "β": -0.12}, "volume_above_measured_percent": -7.0, "vCPU_hours": 5.0, "longest_run": "Our DFT code, LDA single point with band energies (66 atoms, 12 k-points, bands at 48 k-points): 4.8 min on 16 vCPUs (Intel Xeon)"}], "GGAs": [{"method": "AM05", "program": "VASP 6.6.1", "values": {"volume": 33.29, "a": 15.825, "b": 8.964, "c": 31.383, "β": 99.22}, "minus_measured": {"volume": 0.61, "a": 0.163, "b": -0.023, "c": 0.187, "β": -1.54}, "volume_above_measured_percent": 1.9}, {"method": "BLYP", "program": "our DFT code", "caution": "Some of these results are doubtful; see the notes after them.", "values": {"volume": 44.1}, "minus_measured": {"volume": 11.42}, "volume_above_measured_percent": 34.9, "vCPU_hours": 3.5, "longest_run": "Our DFT code, BLYP relaxation (66 atoms, 12 k-points, 14 steps): 3.3 min on 16 vCPUs (AMD EPYC)"}, {"method": "PBE", "program": "VASP 6.6.1", "values": {"volume": 36.19, "a": 16.271, "b": 9.199, "c": 32.271, "β": 98.54}, "minus_measured": {"volume": 3.51, "a": 0.609, "b": 0.212, "c": 1.075, "β": -2.22}, "volume_above_measured_percent": 10.7}, {"method": "PBE", "program": "our DFT code", "values": {"volume": 36.21, "a": 16.275, "b": 9.204, "c": 32.264, "β": 98.53}, "minus_measured": {"volume": 3.53, "a": 0.613, "b": 0.217, "c": 1.068, "β": -2.23}, "volume_above_measured_percent": 10.8, "vCPU_hours": 2.1, "longest_run": "Our DFT code, PBE relaxation (66 atoms, 9 k-points, 7 steps): 1.9 min on 16 vCPUs (Intel Xeon)"}, {"method": "PBEsol", "program": "our DFT code", "values": {"volume": 32.02, "a": 15.632, "b": 8.885, "c": 30.926, "β": 100.25}, "minus_measured": {"volume": -0.66, "a": -0.03, "b": -0.102, "c": -0.27, "β": -0.51}, "volume_above_measured_percent": -2.0, "vCPU_hours": 4.5, "longest_run": "Our DFT code, PBEsol single point with band energies (66 atoms, 12 k-points, bands at 48 k-points): 4.7 min on 16 vCPUs (Intel Xeon)"}, {"method": "PBEsol", "program": "VASP 6.6.1", "values": {"volume": 32.02, "a": 15.637, "b": 8.886, "c": 30.921, "β": 100.35}, "minus_measured": {"volume": -0.66, "a": -0.025, "b": -0.101, "c": -0.275, "β": -0.41}, "volume_above_measured_percent": -2.0}, {"method": "revPBE", "program": "our DFT code", "caution": "Some of these results are doubtful; see the notes after them.", "values": {"volume": 39.69}, "minus_measured": {"volume": 7.01}, "volume_above_measured_percent": 21.4, "vCPU_hours": 3.6, "longest_run": "Our DFT code, revPBE relaxation (66 atoms, 9 k-points, 7 steps): 2.3 min on 16 vCPUs (Intel Xeon)"}, {"method": "RPBE", "program": "our DFT code", "caution": "Some of these results are doubtful; see the notes after them.", "values": {"volume": 41.56}, "minus_measured": {"volume": 8.88}, "volume_above_measured_percent": 27.2, "vCPU_hours": 3.3, "longest_run": "Our DFT code, RPBE relaxation (66 atoms, 12 k-points, 12 steps): 3.6 min on 16 vCPUs (AMD EPYC)"}], "GGAs with dispersion forces": [{"method": "BEEF-vdW", "program": "VASP 6.6.1", "values": {"volume": 38.09, "a": 16.572, "b": 9.358, "c": 32.798, "β": 98.74}, "minus_measured": {"volume": 5.41, "a": 0.91, "b": 0.371, "c": 1.602, "β": -2.02}, "volume_above_measured_percent": 16.5}, {"method": "optB86b-vdW", "program": "VASP 6.6.1", "values": {"volume": 33.37, "a": 15.841, "b": 9.016, "c": 31.375, "β": 100.58}, "minus_measured": {"volume": 0.69, "a": 0.179, "b": 0.029, "c": 0.179, "β": -0.18}, "volume_above_measured_percent": 2.1}, {"method": "optB88-vdW", "program": "VASP 6.6.1", "values": {"volume": 34.66, "a": 16.057, "b": 9.13, "c": 31.739, "β": 100.45}, "minus_measured": {"volume": 1.98, "a": 0.395, "b": 0.143, "c": 0.543, "β": -0.31}, "volume_above_measured_percent": 6.1}, {"method": "PBE+D3", "program": "our DFT code", "values": {"volume": 32.96, "a": 15.774, "b": 8.98, "c": 31.248, "β": 100.56}, "minus_measured": {"volume": 0.28, "a": 0.112, "b": -0.007, "c": 0.052, "β": -0.2}, "volume_above_measured_percent": 0.9, "vCPU_hours": 4.7, "longest_run": "Our DFT code, PBE+D3 single point with band energies (66 atoms, 12 k-points, bands at 15 k-points): 3.1 min on 16 vCPUs (Intel Xeon)"}, {"method": "rev-vdW-DF2", "program": "VASP 6.6.1", "values": {"volume": 33.8, "a": 15.913, "b": 9.05, "c": 31.492, "β": 100.35}, "minus_measured": {"volume": 1.12, "a": 0.251, "b": 0.063, "c": 0.296, "β": -0.41}, "volume_above_measured_percent": 3.4}, {"method": "revPBE+D3", "program": "our DFT code", "values": {"volume": 32.62, "a": 15.709, "b": 8.955, "c": 31.161, "β": 100.78}, "minus_measured": {"volume": -0.06, "a": 0.047, "b": -0.032, "c": -0.035, "β": 0.02}, "volume_above_measured_percent": -0.2, "vCPU_hours": 5.6, "longest_run": "Our DFT code, revPBE+D3 single point with band energies (66 atoms, 12 k-points, bands at 48 k-points): 5.9 min on 16 vCPUs (Intel Xeon)"}, {"method": "rVV10", "program": "VASP 6.6.1", "values": {"volume": 35.12, "a": 16.13, "b": 9.187, "c": 31.873, "β": 101.02}, "minus_measured": {"volume": 2.44, "a": 0.468, "b": 0.2, "c": 0.677, "β": 0.26}, "volume_above_measured_percent": 7.5}, {"method": "vdW-DF-cx", "program": "VASP 6.6.1", "values": {"volume": 32.28, "a": 15.66, "b": 8.921, "c": 31.049, "β": 100.75}, "minus_measured": {"volume": -0.4, "a": -0.002, "b": -0.066, "c": -0.147, "β": -0.01}, "volume_above_measured_percent": -1.2}, {"method": "vdW-DF2", "program": "VASP 6.6.1", "caution": "Some of these results are doubtful; see the notes after them.", "values": {"volume": 40.84, "a": 17.091, "b": 9.643, "c": 33.251, "β": 100.37}, "minus_measured": {"volume": 8.16, "a": 1.429, "b": 0.656, "c": 2.055, "β": -0.39}, "volume_above_measured_percent": 25.0}, {"method": "vdW-DF3-opt2", "program": "VASP 6.6.1", "values": {"volume": 33.37, "a": 15.843, "b": 9.014, "c": 31.367, "β": 100.45}, "minus_measured": {"volume": 0.69, "a": 0.181, "b": 0.027, "c": 0.171, "β": -0.31}, "volume_above_measured_percent": 2.1}], "meta-GGAs": [{"method": "LAK", "program": "VASP 6.6.1", "values": {"volume": 39.8, "a": 16.853, "b": 9.484, "c": 33.255, "β": 98.74}, "minus_measured": {"volume": 7.12, "a": 1.191, "b": 0.497, "c": 2.059, "β": -2.02}, "volume_above_measured_percent": 21.8}, {"method": "MS2", "program": "VASP 6.6.1", "values": {"volume": 32.15, "a": 15.647, "b": 8.902, "c": 30.977, "β": 100.44}, "minus_measured": {"volume": -0.53, "a": -0.015, "b": -0.085, "c": -0.219, "β": -0.32}, "volume_above_measured_percent": -1.6}, {"method": "OFR2", "program": "VASP 6.6.1", "values": {"volume": 32.91, "a": 15.756, "b": 8.966, "c": 31.232, "β": 100.1}, "minus_measured": {"volume": 0.23, "a": 0.094, "b": -0.021, "c": 0.036, "β": -0.66}, "volume_above_measured_percent": 0.7}, {"method": "r²SCAN", "program": "our DFT code", "values": {"volume": 34.85, "a": 16.06, "b": 9.125, "c": 31.855, "β": 99.75}, "minus_measured": {"volume": 2.17, "a": 0.398, "b": 0.138, "c": 0.659, "β": -1.01}, "volume_above_measured_percent": 6.7, "vCPU_hours": 2.9, "longest_run": "Our DFT code, r²SCAN single point with band energies (66 atoms, 12 k-points, bands at 37 k-points): 2.3 min on 16 vCPUs (AMD EPYC)"}, {"method": "r²SCAN", "program": "VASP 6.6.1", "values": {"volume": 34.85, "a": 16.057, "b": 9.124, "c": 31.855, "β": 99.71}, "minus_measured": {"volume": 2.17, "a": 0.395, "b": 0.137, "c": 0.659, "β": -1.05}, "volume_above_measured_percent": 6.6}, {"method": "r²SCAN+D3", "program": "our DFT code", "values": {"volume": 33.5, "a": 15.839, "b": 9.03, "c": 31.441, "β": 100.45}, "minus_measured": {"volume": 0.82, "a": 0.177, "b": 0.043, "c": 0.245, "β": -0.31}, "volume_above_measured_percent": 2.5, "vCPU_hours": 3.9, "longest_run": "Our DFT code, r²SCAN+D3 single point (66 atoms, 9 k-points, spin-polarised): 2.4 min on 16 vCPUs (Intel Xeon)"}, {"method": "r²SCAN+D4", "program": "our DFT code", "values": {"volume": 33.92, "a": 15.905, "b": 9.065, "c": 31.564, "β": 100.29}, "minus_measured": {"volume": 1.24, "a": 0.243, "b": 0.078, "c": 0.368, "β": -0.47}, "volume_above_measured_percent": 3.8, "vCPU_hours": 3.2, "longest_run": "Our DFT code, r²SCAN+D4 relaxation (66 atoms, 12 k-points, 7 steps): 4.2 min on 16 vCPUs (Intel Xeon)"}, {"method": "r²SCAN+rVV10", "program": "our DFT code", "values": {"volume": 33.14, "a": 15.772, "b": 9.006, "c": 31.335, "β": 100.61}, "minus_measured": {"volume": 0.46, "a": 0.11, "b": 0.019, "c": 0.139, "β": -0.15}, "volume_above_measured_percent": 1.4, "vCPU_hours": 5.5, "longest_run": "Our DFT code, r²SCAN+rVV10 single point with band energies (66 atoms, 12 k-points, bands at 30 k-points): 3.6 min on 16 vCPUs (Intel Xeon)"}, {"method": "SCAN", "program": "VASP 6.6.1", "values": {"volume": 34.1, "a": 15.964, "b": 9.065, "c": 31.56, "β": 99.78}, "minus_measured": {"volume": 1.42, "a": 0.302, "b": 0.078, "c": 0.364, "β": -0.98}, "volume_above_measured_percent": 4.3}], "hybrid functionals": [{"method": "B3LYP", "program": "our DFT code", "caution": "Some of these results are doubtful; see the notes after them.", "values": {"volume": 40.78}, "minus_measured": {"volume": 8.1}, "volume_above_measured_percent": 24.8, "vCPU_hours": 17, "longest_run": "Our DFT code, B3LYP single point with band energies (66 atoms, 3 k-points, bands at 3 k-points): 7.5 min on 32 vCPUs (Intel Xeon)"}, {"method": "HSE06", "program": "our DFT code", "values": {"volume": 35.21, "a": 16.101, "b": 9.125, "c": 32.025, "β": 98.98}, "minus_measured": {"volume": 2.53, "a": 0.439, "b": 0.138, "c": 0.829, "β": -1.78}, "volume_above_measured_percent": 7.7, "vCPU_hours": 14, "longest_run": "Our DFT code, HSE06 single point with band energies (66 atoms, 4 k-points, bands at 3 k-points): 7.3 min on 32 vCPUs (Intel Xeon)"}, {"method": "HSE06+D3", "program": "our DFT code", "values": {"volume": 31.16, "a": 15.43, "b": 8.831, "c": 30.713, "β": 100.66}, "minus_measured": {"volume": -1.52, "a": -0.232, "b": -0.156, "c": -0.483, "β": -0.1}, "volume_above_measured_percent": -4.7, "vCPU_hours": 15, "longest_run": "Our DFT code, HSE06+D3 relaxation (66 atoms, 3 k-points, 6 steps): 6.1 min on 32 vCPUs (Intel Xeon)"}, {"method": "HSEsol", "program": "our DFT code", "values": {"volume": 32.49, "a": 15.654, "b": 8.92, "c": 31.167, "β": 99.79}, "minus_measured": {"volume": -0.19, "a": -0.008, "b": -0.067, "c": -0.029, "β": -0.97}, "volume_above_measured_percent": -0.6, "vCPU_hours": 400, "longest_run": "Our DFT code, HSEsol single point with band energies, unfinished (66 atoms, 4 k-points, bands at 3 k-points): 10 h on 32 vCPUs (AMD EPYC)"}, {"method": "PBE0", "program": "our DFT code", "values": {"volume": 35.17, "a": 16.079, "b": 9.119, "c": 32.056, "β": 99.03}, "minus_measured": {"volume": 2.49, "a": 0.417, "b": 0.132, "c": 0.86, "β": -1.73}, "volume_above_measured_percent": 7.6, "vCPU_hours": 15, "longest_run": "Our DFT code, PBE0 single point with band energies (66 atoms, 4 k-points, bands at 2 k-points): 7.5 min on 32 vCPUs (Intel Xeon)"}, {"method": "r²SCAN0", "program": "our DFT code", "values": {"volume": 34.85, "a": 16.03, "b": 9.102, "c": 31.949, "β": 99.31}, "minus_measured": {"volume": 2.17, "a": 0.368, "b": 0.115, "c": 0.753, "β": -1.45}, "volume_above_measured_percent": 6.6, "vCPU_hours": 19, "longest_run": "Our DFT code, r²SCAN0 relaxation (66 atoms, 3 k-points, 6 steps): 12 min on 32 vCPUs (Intel Xeon)"}, {"method": "r²SCANh", "program": "our DFT code", "values": {"volume": 34.86, "a": 16.043, "b": 9.117, "c": 31.901, "β": 99.54}, "minus_measured": {"volume": 2.18, "a": 0.381, "b": 0.13, "c": 0.705, "β": -1.22}, "volume_above_measured_percent": 6.7, "vCPU_hours": 13, "longest_run": "Our DFT code, r²SCANh relaxation (66 atoms, 3 k-points, 6 steps): 6.4 min on 32 vCPUs (AMD EPYC)"}]}, "without_a_value": [{"methods": ["HSE06 in VASP"], "why": "Our set-up doesn't run it: That cell is over our size limit for HSE06, which counts the cell's volume and its electrons."}, {"methods": ["r²SCAN in ABINIT"], "why": "It gave no result. The electrons did not reach self-consistency."}, {"methods": ["revTPSS in VASP", "r²SCAN-L in VASP"], "why": "It gave no result. It was stopped before it finished."}], "notes_on_the_results": {"notes_on_several_methods": [{"methods": ["BLYP", "revPBE", "RPBE", "vdW-DF2", "B3LYP"], "note": "Its relaxation moved far from the starting structure, so its bonding may differ from the real crystal's."}]}}